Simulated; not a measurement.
{"formula": "LuVO4", "space_group": "I4_1/amd", "property": "cell", "units": {"volume": "Å³ per atom", "a": "Å", "c": "Å"}, "notes": ["The measured volume is a single paper's, mostly at room temperature, and other papers' can differ from it by 1 or 2%.", "A calculated cell leaves out zero-point and thermal expansion, unless its method names them.", "The starting structure is a measured one from the Crystallography Open Database, with 12 atoms in the primitive cell.", "The ground states with a U are in PBE+U (U = 2.4 eV on V).", "A method without structure_from relaxed the crystal itself. Its time sums all of its runs on this crystal, with any search of magnetic orders. A method with structure_from starts from that ground state, whose runs its time leaves out, and so does one with relaxed_again_from, which then relaxes the crystal by its own method. Runs on elements and free atoms, which many crystals share, are mostly left out too. Machines differ, so like runs' times can differ severalfold. K-points are counted before symmetry."], "measured": [{"quantity": "volume", "value": 12.8, "conditions": "at 298 K", "source": "Patwe et al., American Mineralogist, 2009; COD 9013518"}, {"quantity": "a", "value": 7.023, "conditions": "at 298 K", "source": "Patwe et al., American Mineralogist, 2009; COD 9013518"}, {"quantity": "c", "value": 6.23, "conditions": "at 298 K", "source": "Patwe et al., American Mineralogist, 2009; COD 9013518"}], "calculated": {"the local density approximation": [{"method": "LDA", "program": "our DFT code", "values": {"volume": 12.23, "a": 6.929, "c": 6.114}, "minus_measured": {"volume": -0.57, "a": -0.094, "c": -0.116}, "volume_above_measured_percent": -4.5, "vCPU_hours": 0.087, "longest_run": "Our DFT code, LDA single point (12 atoms, 256 k-points): 32 s on 4 vCPUs (Intel Xeon)"}], "GGAs": [{"method": "AM05", "program": "VASP 6.6.1", "values": {"volume": 12.75, "a": 7.034, "c": 6.183}, "minus_measured": {"volume": -0.05, "a": 0.011, "c": -0.047}, "volume_above_measured_percent": -0.4}, {"method": "BLYP", "program": "our DFT code", "values": {"volume": 13.46, "a": 7.148, "c": 6.323}, "minus_measured": {"volume": 0.66, "a": 0.125, "c": 0.093}, "volume_above_measured_percent": 5.1, "vCPU_hours": 0.11, "longest_run": "Our DFT code, BLYP single point (12 atoms, 256 k-points): 33 s on 4 vCPUs (Intel Xeon)"}, {"method": "PBE", "program": "VASP 6.6.1", "values": {"volume": 13.17, "a": 7.105, "c": 6.259}, "minus_measured": {"volume": 0.37, "a": 0.082, "c": 0.029}, "volume_above_measured_percent": 2.8}, {"method": "PBE", "program": "our DFT code", "values": {"volume": 13.11, "a": 7.092, "c": 6.257}, "minus_measured": {"volume": 0.31, "a": 0.069, "c": 0.027}, "volume_above_measured_percent": 2.4, "vCPU_hours": 0.066, "longest_run": "Our DFT code, PBE single point (12 atoms, 4×4×4 k-mesh, spin-polarised): 25 s on 4 vCPUs (Intel Xeon)"}, {"method": "PBEsol", "program": "our DFT code", "values": {"volume": 12.63, "a": 7.006, "c": 6.176}, "minus_measured": {"volume": -0.17, "a": -0.017, "c": -0.054}, "volume_above_measured_percent": -1.3, "vCPU_hours": 0.089, "longest_run": "Our DFT code, PBEsol single point (12 atoms, 256 k-points): 34 s on 4 vCPUs (Intel Xeon)"}, {"method": "PBEsol", "program": "VASP 6.6.1", "values": {"volume": 12.68, "a": 7.018, "c": 6.18}, "minus_measured": {"volume": -0.12, "a": -0.005, "c": -0.05}, "volume_above_measured_percent": -0.9}, {"method": "revPBE", "program": "our DFT code", "values": {"volume": 13.41, "a": 7.15, "c": 6.295}, "minus_measured": {"volume": 0.61, "a": 0.127, "c": 0.065}, "volume_above_measured_percent": 4.7, "vCPU_hours": 0.086, "longest_run": "Our DFT code, revPBE single point (12 atoms, 4×4×4 k-mesh, spin-polarised): 27 s on 4 vCPUs (Intel Xeon)"}, {"method": "RPBE", "program": "our DFT code", "values": {"volume": 13.52, "a": 7.17, "c": 6.31}, "minus_measured": {"volume": 0.72, "a": 0.147, "c": 0.08}, "volume_above_measured_percent": 5.6, "vCPU_hours": 0.14, "longest_run": "Our DFT code, RPBE single point with band energies (12 atoms, 4×4×4 k-mesh, bands at 60 k-points): 32 s on 4 vCPUs (Intel Xeon)"}], "GGAs with dispersion forces": [{"method": "BEEF-vdW", "program": "VASP 6.6.1", "values": {"volume": 13.31, "a": 7.121, "c": 6.298}, "minus_measured": {"volume": 0.51, "a": 0.098, "c": 0.068}, "volume_above_measured_percent": 3.9}, {"method": "optB86b-vdW", "program": "VASP 6.6.1", "values": {"volume": 12.85, "a": 7.038, "c": 6.225}, "minus_measured": {"volume": 0.05, "a": 0.015, "c": -0.005}, "volume_above_measured_percent": 0.4}, {"method": "optB88-vdW", "program": "VASP 6.6.1", "values": {"volume": 12.97, "a": 7.056, "c": 6.252}, "minus_measured": {"volume": 0.17, "a": 0.033, "c": 0.022}, "volume_above_measured_percent": 1.3}, {"method": "PBE+D3", "program": "our DFT code", "values": {"volume": 12.87, "a": 7.041, "c": 6.232}, "minus_measured": {"volume": 0.07, "a": 0.018, "c": 0.002}, "volume_above_measured_percent": 0.5, "vCPU_hours": 0.09, "longest_run": "Our DFT code, PBE+D3 single point (12 atoms, 4×4×4 k-mesh, spin-polarised): 26 s on 4 vCPUs (Intel Xeon)"}, {"method": "rev-vdW-DF2", "program": "VASP 6.6.1", "values": {"volume": 12.9, "a": 7.048, "c": 6.233}, "minus_measured": {"volume": 0.1, "a": 0.025, "c": 0.003}, "volume_above_measured_percent": 0.8}, {"method": "revPBE+D3", "program": "our DFT code", "values": {"volume": 12.92, "a": 7.045, "c": 6.249}, "minus_measured": {"volume": 0.12, "a": 0.022, "c": 0.019}, "volume_above_measured_percent": 0.9, "vCPU_hours": 0.073, "longest_run": "Our DFT code, revPBE+D3 single point (12 atoms, 4×4×4 k-mesh, spin-polarised): 26 s on 4 vCPUs (Intel Xeon)"}, {"method": "rVV10", "program": "VASP 6.6.1", "values": {"volume": 13.19, "a": 7.09, "c": 6.296}, "minus_measured": {"volume": 0.39, "a": 0.067, "c": 0.066}, "volume_above_measured_percent": 3.0}, {"method": "vdW-DF-cx", "program": "VASP 6.6.1", "values": {"volume": 12.75, "a": 7.022, "c": 6.203}, "minus_measured": {"volume": -0.05, "a": -0.001, "c": -0.027}, "volume_above_measured_percent": -0.4}, {"method": "vdW-DF2", "program": "VASP 6.6.1", "values": {"volume": 13.66, "a": 7.165, "c": 6.386}, "minus_measured": {"volume": 0.86, "a": 0.142, "c": 0.156}, "volume_above_measured_percent": 6.7}, {"method": "vdW-DF3-opt2", "program": "VASP 6.6.1", "values": {"volume": 12.83, "a": 7.034, "c": 6.223}, "minus_measured": {"volume": 0.03, "a": 0.011, "c": -0.007}, "volume_above_measured_percent": 0.2}], "meta-GGAs": [{"method": "LAK", "program": "VASP 6.6.1", "values": {"volume": 13.01, "a": 7.061, "c": 6.263}, "minus_measured": {"volume": 0.21, "a": 0.038, "c": 0.033}, "volume_above_measured_percent": 1.6}, {"method": "MS2", "program": "VASP 6.6.1", "values": {"volume": 12.75, "a": 7.029, "c": 6.195}, "minus_measured": {"volume": -0.05, "a": 0.006, "c": -0.035}, "volume_above_measured_percent": -0.4}, {"method": "r²SCAN", "program": "our DFT code", "values": {"volume": 12.75, "a": 7.016, "c": 6.215}, "minus_measured": {"volume": -0.05, "a": -0.007, "c": -0.015}, "volume_above_measured_percent": -0.5, "vCPU_hours": 0.036, "longest_run": "Our DFT code, r²SCAN relaxation (12 atoms, 4×4×4 k-mesh, 5 steps): 8 s on 4 vCPUs (AMD EPYC 9R45)"}, {"method": "r²SCAN", "program": "VASP 6.6.1", "values": {"volume": 12.83, "a": 7.036, "c": 6.218}, "minus_measured": {"volume": 0.03, "a": 0.013, "c": -0.012}, "volume_above_measured_percent": 0.2}, {"method": "r²SCAN+D3", "program": "our DFT code", "values": {"volume": 12.65, "a": 6.995, "c": 6.203}, "minus_measured": {"volume": -0.15, "a": -0.028, "c": -0.027}, "volume_above_measured_percent": -1.2, "vCPU_hours": 0.11, "longest_run": "Our DFT code, r²SCAN+D3 single point with band energies (12 atoms, 4×4×4 k-mesh, bands at 60 k-points): 35 s on 4 vCPUs (Intel Xeon)"}, {"method": "r²SCAN+D4", "program": "our DFT code", "values": {"volume": 12.66, "a": 6.998, "c": 6.206}, "minus_measured": {"volume": -0.14, "a": -0.025, "c": -0.024}, "volume_above_measured_percent": -1.1, "vCPU_hours": 0.13, "longest_run": "Our DFT code, r²SCAN+D4 single point with band energies (12 atoms, 4×4×4 k-mesh, bands at 60 k-points): 35 s on 4 vCPUs (Intel Xeon)"}, {"method": "r²SCAN+rVV10", "program": "our DFT code", "values": {"volume": 12.63, "a": 6.991, "c": 6.203}, "minus_measured": {"volume": -0.17, "a": -0.032, "c": -0.027}, "volume_above_measured_percent": -1.3, "vCPU_hours": 0.077, "longest_run": "Our DFT code, r²SCAN+rVV10 single point with band energies (12 atoms, 4×4×4 k-mesh, bands at 4 k-points): 19 s on 4 vCPUs (Intel Xeon)"}, {"method": "SCAN", "program": "VASP 6.6.1", "values": {"volume": 12.66, "a": 7.006, "c": 6.192}, "minus_measured": {"volume": -0.14, "a": -0.017, "c": -0.038}, "volume_above_measured_percent": -1.1}], "functionals with a Hubbard U": [{"method": "PBE+U", "program": "our DFT code", "values": {"volume": 13.13, "a": 7.091, "c": 6.267}, "minus_measured": {"volume": 0.33, "a": 0.068, "c": 0.037}, "volume_above_measured_percent": 2.5, "vCPU_hours": 0.11, "longest_run": "Our DFT code, PBE+U single point (12 atoms, 256 k-points): 37 s on 4 vCPUs (Intel Xeon)"}], "hybrid functionals": [{"method": "B3LYP", "program": "our DFT code", "values": {"volume": 13.11, "a": 7.085, "c": 6.268}, "minus_measured": {"volume": 0.31, "a": 0.062, "c": 0.038}, "volume_above_measured_percent": 2.4, "vCPU_hours": 0.28, "longest_run": "Our DFT code, r²SCAN single point with band energies (12 atoms, 4×4×4 k-mesh, bands at 60 k-points): 38 s on 4 vCPUs (Intel Xeon)"}, {"method": "HSE06", "program": "our DFT code", "values": {"volume": 12.81, "a": 7.035, "c": 6.21}, "minus_measured": {"volume": 0.01, "a": 0.012, "c": -0.02}, "volume_above_measured_percent": 0.0, "vCPU_hours": 0.15, "longest_run": "Our DFT code, HSE06 relaxation (12 atoms, 3×3×3 k-mesh, 5 steps): 12 s on 16 vCPUs (AMD EPYC)"}, {"method": "HSE06+D3", "program": "our DFT code", "values": {"volume": 12.54, "a": 6.98, "c": 6.179}, "minus_measured": {"volume": -0.26, "a": -0.043, "c": -0.051}, "volume_above_measured_percent": -2.0, "vCPU_hours": 0.19, "H100_GPU_hours": 0.00077, "longest_run": "Our DFT code, HSE06+D3 relaxation (12 atoms, 3×3×3 k-mesh, 6 steps): 21 s on 16 vCPUs (AMD EPYC)"}, {"method": "HSEsol", "program": "our DFT code", "values": {"volume": 12.48, "a": 6.974, "c": 6.157}, "minus_measured": {"volume": -0.32, "a": -0.049, "c": -0.073}, "volume_above_measured_percent": -2.5, "vCPU_hours": 0.45, "longest_run": "Our DFT code, HSEsol relaxation (12 atoms, 3×3×3 k-mesh, 5 steps): 72 s on 16 vCPUs (Intel Xeon)"}, {"method": "PBE0", "program": "our DFT code", "values": {"volume": 12.8, "a": 7.035, "c": 6.209}, "minus_measured": {"volume": 0.0, "a": 0.012, "c": -0.021}, "volume_above_measured_percent": 0.0, "vCPU_hours": 0.39, "longest_run": "Our DFT code, PBE0 relaxation (12 atoms, 3×3×3 k-mesh, 5 steps): 47 s on 16 vCPUs (Intel Xeon)"}, {"method": "r²SCAN0", "program": "our DFT code", "values": {"volume": 12.6, "a": 6.99, "c": 6.19}, "minus_measured": {"volume": -0.2, "a": -0.033, "c": -0.04}, "volume_above_measured_percent": -1.6, "vCPU_hours": 0.33, "longest_run": "Our DFT code, r²SCAN0 relaxation (12 atoms, 3×3×3 k-mesh, 6 steps): 33 s on 16 vCPUs (Intel Xeon)"}, {"method": "r²SCANh", "program": "our DFT code", "values": {"volume": 12.7, "a": 7.008, "c": 6.205}, "minus_measured": {"volume": -0.1, "a": -0.015, "c": -0.025}, "volume_above_measured_percent": -0.8, "vCPU_hours": 0.29, "longest_run": "Our DFT code, r²SCAN single point (12 atoms, 256 k-points): 32 s on 4 vCPUs (Intel Xeon)"}]}, "without_a_value": [{"methods": ["r²SCAN in ABINIT"]}, {"methods": ["revTPSS in VASP"], "why": "Our set-up doesn't run it."}, {"methods": ["r²SCAN-L in VASP"], "why": "Our set-up doesn't run it."}, {"methods": ["OFR2 in VASP"], "why": "Our set-up doesn't run it."}]}